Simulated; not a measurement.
{"formula": "Ti", "space_group": "P6_3/mmc", "property": "Sommerfeld coefficient", "units": {"Sommerfeld coefficient": "mJ/(mol K²)"}, "notes": ["A measured coefficient includes the enhancement of the electrons' mass by phonons and by spin fluctuations.", "The measured volume is a single paper's, mostly at room temperature, and other papers' can differ from it by 1 or 2%.", "A value from a ground state's bands leaves out spin–orbit coupling.", "The starting structure is a measured one from the Crystallography Open Database, with 2 atoms in the primitive cell.", "A method without structure_from relaxed the crystal itself. Its time sums all of its runs on this crystal, with any search of magnetic orders. A method with structure_from starts from that ground state, whose runs its time leaves out, and so does one with relaxed_again_from, which then relaxes the crystal by its own method. Runs on elements and free atoms, which many crystals share, are mostly left out too. Machines differ, so like runs' times can differ severalfold. K-points are counted before symmetry."], "measured": [{"quantity": "Sommerfeld coefficient", "value": 3.36, "conditions": "from the low-temperature heat capacity", "source": "quoted by Khuntia et al., arXiv:1809.08096, 2018"}], "calculated": {"the local density approximation": [{"method": "LDA's bands alone, averaged over about 0.1 eV", "program": "our DFT code", "values": {"Sommerfeld coefficient": 2.29}, "minus_measured": {"Sommerfeld coefficient": -1.07}, "volume_above_measured_percent": -8.8, "vCPU_hours": 0.051, "longest_run": "Our DFT code, LDA relaxation (2 atoms, 7,935 k-points, 4 steps): 10 s on 4 vCPUs (AMD EPYC)"}], "GGAs": [{"method": "AM05's bands alone, averaged over about 0.1 eV", "program": "VASP 6.6.1", "values": {"Sommerfeld coefficient": 2.25}, "minus_measured": {"Sommerfeld coefficient": -1.11}, "volume_above_measured_percent": -5.2}, {"method": "BLYP's bands alone, averaged over about 0.1 eV", "program": "our DFT code", "values": {"Sommerfeld coefficient": 2.43}, "minus_measured": {"Sommerfeld coefficient": -0.93}, "volume_above_measured_percent": 0.7, "vCPU_hours": 0.06, "longest_run": "Our DFT code, BLYP single point (4 atoms, 882 k-points, spin-polarised, light settings): 23 s on 4 vCPUs (Intel Xeon)"}, {"method": "PBE's bands alone, averaged over about 0.1 eV", "program": "our DFT code", "values": {"Sommerfeld coefficient": 2.29}, "minus_measured": {"Sommerfeld coefficient": -1.07}, "volume_above_measured_percent": -1.5, "vCPU_hours": 0.041, "longest_run": "Our DFT code, PBE relaxation (2 atoms, 7,406 k-points, 4 steps): 9 s on 4 vCPUs (AMD EPYC)"}, {"method": "PBEsol's bands alone, averaged over about 0.1 eV", "program": "our DFT code", "values": {"Sommerfeld coefficient": 2.24}, "minus_measured": {"Sommerfeld coefficient": -1.12}, "volume_above_measured_percent": -5.3, "vCPU_hours": 0.11, "longest_run": "Our DFT code, PBEsol relaxation (2 atoms, 7,935 k-points, 4 steps): 22 s on 4 vCPUs (Intel Xeon)"}, {"method": "revPBE's bands alone, averaged over about 0.1 eV", "program": "our DFT code", "values": {"Sommerfeld coefficient": 2.31}, "minus_measured": {"Sommerfeld coefficient": -1.05}, "volume_above_measured_percent": 0.6, "vCPU_hours": 0.08, "longest_run": "Our DFT code, revPBE single point (4 atoms, 882 k-points, spin-polarised, light settings): 17 s on 4 vCPUs (Intel Xeon)"}, {"method": "RPBE's bands alone, averaged over about 0.1 eV", "program": "our DFT code", "values": {"Sommerfeld coefficient": 2.32}, "minus_measured": {"Sommerfeld coefficient": -1.04}, "volume_above_measured_percent": 1.4, "vCPU_hours": 0.044, "longest_run": "Our DFT code, RPBE relaxation (2 atoms, 6,776 k-points, 4 steps): 10 s on 4 vCPUs (AMD EPYC)"}], "GGAs with dispersion forces": [{"method": "BEEF-vdW's bands alone, averaged over about 0.1 eV", "program": "VASP 6.6.1", "values": {"Sommerfeld coefficient": 2.29}, "minus_measured": {"Sommerfeld coefficient": -1.07}, "volume_above_measured_percent": -1.9}, {"method": "optB86b-vdW's bands alone, averaged over about 0.1 eV", "program": "VASP 6.6.1", "values": {"Sommerfeld coefficient": 2.25}, "minus_measured": {"Sommerfeld coefficient": -1.11}, "volume_above_measured_percent": -4.2}, {"method": "optB88-vdW's bands alone, averaged over about 0.1 eV", "program": "VASP 6.6.1", "values": {"Sommerfeld coefficient": 2.3}, "minus_measured": {"Sommerfeld coefficient": -1.06}, "volume_above_measured_percent": -3.4}, {"method": "PBE+D3's bands alone, averaged over about 0.1 eV", "program": "our DFT code", "values": {"Sommerfeld coefficient": 2.18}, "minus_measured": {"Sommerfeld coefficient": -1.18}, "volume_above_measured_percent": -6.5, "vCPU_hours": 0.044, "longest_run": "Our DFT code, PBE+D3 single point (4 atoms, 1,152 k-points, spin-polarised, light settings): 7 s on 4 vCPUs (AMD EPYC)"}, {"method": "rev-vdW-DF2's bands alone, averaged over about 0.1 eV", "program": "VASP 6.6.1", "values": {"Sommerfeld coefficient": 2.27}, "minus_measured": {"Sommerfeld coefficient": -1.09}, "volume_above_measured_percent": -4.0}, {"method": "revPBE+D3's bands alone, averaged over about 0.1 eV", "program": "our DFT code", "values": {"Sommerfeld coefficient": 2.11}, "minus_measured": {"Sommerfeld coefficient": -1.25}, "volume_above_measured_percent": -9.0, "vCPU_hours": 0.05, "longest_run": "Our DFT code, revPBE+D3 relaxation (2 atoms, 7,935 k-points, 4 steps): 10 s on 4 vCPUs (AMD EPYC)"}, {"method": "rVV10's bands alone, averaged over about 0.1 eV", "program": "VASP 6.6.1", "values": {"Sommerfeld coefficient": 2.34}, "minus_measured": {"Sommerfeld coefficient": -1.02}, "volume_above_measured_percent": -1.5}, {"method": "vdW-DF-cx's bands alone, averaged over about 0.1 eV", "program": "VASP 6.6.1", "values": {"Sommerfeld coefficient": 2.23}, "minus_measured": {"Sommerfeld coefficient": -1.13}, "volume_above_measured_percent": -5.1}, {"method": "vdW-DF2's bands alone, averaged over about 0.1 eV", "program": "VASP 6.6.1", "values": {"Sommerfeld coefficient": 2.47}, "minus_measured": {"Sommerfeld coefficient": -0.89}, "volume_above_measured_percent": 1.7}, {"method": "vdW-DF3-opt2's bands alone, averaged over about 0.1 eV", "program": "VASP 6.6.1", "values": {"Sommerfeld coefficient": 2.27}, "minus_measured": {"Sommerfeld coefficient": -1.09}, "volume_above_measured_percent": -4.5}], "meta-GGAs": [{"method": "LAK's bands alone, averaged over about 0.1 eV", "program": "VASP 6.6.1", "values": {"Sommerfeld coefficient": 1.81}, "minus_measured": {"Sommerfeld coefficient": -1.55}, "volume_above_measured_percent": 2.2}, {"method": "MS2's bands alone, averaged over about 0.1 eV", "program": "VASP 6.6.1", "values": {"Sommerfeld coefficient": 1.93}, "minus_measured": {"Sommerfeld coefficient": -1.43}, "volume_above_measured_percent": -2.6}, {"method": "OFR2's bands alone, averaged over about 0.1 eV", "program": "VASP 6.6.1", "values": {"Sommerfeld coefficient": 2.03}, "minus_measured": {"Sommerfeld coefficient": -1.33}, "volume_above_measured_percent": -3.6}, {"method": "revTPSS's bands alone, averaged over about 0.1 eV", "program": "VASP 6.6.1", "values": {"Sommerfeld coefficient": 2.13}, "minus_measured": {"Sommerfeld coefficient": -1.23}, "volume_above_measured_percent": -4.0}, {"method": "r²SCAN's bands alone, averaged over about 0.1 eV", "program": "our DFT code", "values": {"Sommerfeld coefficient": 1.91}, "minus_measured": {"Sommerfeld coefficient": -1.45}, "volume_above_measured_percent": -2.0, "vCPU_hours": 0.064, "longest_run": "Our DFT code, r²SCAN relaxation (2 atoms, 7,406 k-points, 4 steps): 38 s on 4 vCPUs (Intel Xeon)"}, {"method": "r²SCAN's bands alone, averaged over about 0.1 eV", "program": "VASP 6.6.1", "values": {"Sommerfeld coefficient": 1.92}, "minus_measured": {"Sommerfeld coefficient": -1.44}, "volume_above_measured_percent": -2.0}, {"method": "r²SCAN+D3's bands alone, averaged over about 0.1 eV", "program": "our DFT code", "values": {"Sommerfeld coefficient": 1.87}, "minus_measured": {"Sommerfeld coefficient": -1.49}, "volume_above_measured_percent": -4.2, "vCPU_hours": 0.038, "longest_run": "Our DFT code, r²SCAN+D3 relaxation (2 atoms, 7,935 k-points, 4 steps): 12 s on 4 vCPUs (AMD EPYC)"}, {"method": "r²SCAN+D4's bands alone, averaged over about 0.1 eV", "program": "our DFT code", "values": {"Sommerfeld coefficient": 1.9}, "minus_measured": {"Sommerfeld coefficient": -1.46}, "volume_above_measured_percent": -2.5, "vCPU_hours": 0.036, "longest_run": "Our DFT code, r²SCAN+D4 relaxation (2 atoms, 7,406 k-points, 4 steps): 11 s on 4 vCPUs (AMD EPYC)"}, {"method": "r²SCAN+rVV10's bands alone, averaged over about 0.1 eV", "program": "our DFT code", "values": {"Sommerfeld coefficient": 1.89}, "minus_measured": {"Sommerfeld coefficient": -1.47}, "volume_above_measured_percent": -2.8, "vCPU_hours": 0.071, "longest_run": "Our DFT code, r²SCAN+rVV10 relaxation (2 atoms, 3,179 k-points, 6 steps): 12 s on 4 vCPUs (AMD EPYC)"}, {"method": "SCAN's bands alone, averaged over about 0.1 eV", "program": "VASP 6.6.1", "values": {"Sommerfeld coefficient": 1.96}, "minus_measured": {"Sommerfeld coefficient": -1.4}, "volume_above_measured_percent": -2.7}]}}